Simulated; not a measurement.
{"formula": "C", "space_group": "Fd-3m", "property": "sound and Debye temperature", "units": {"longitudinal speed of sound": "km/s", "transverse speed of sound": "km/s", "Debye temperature": "K"}, "notes": ["The starting structure is a measured one from the Crystallography Open Database, with 2 atoms in the primitive cell.", "A method without structure_from relaxed the crystal itself. Its time sums all of its runs on this crystal, with any search of magnetic orders. A method with structure_from starts from that ground state, whose runs its time leaves out, and so does one with relaxed_again_from, which then relaxes the crystal by its own method. Runs on elements and free atoms, which many crystals share, are mostly left out too. Machines differ, so like runs' times can differ severalfold. K-points are counted before symmetry."], "measured": [{"quantity": "longitudinal speed of sound", "value": 18.15, "conditions": "from the elastic moduli and density", "source": "assessed by Schmitt, Treatise on Geophysics, 2015"}, {"quantity": "transverse speed of sound", "value": 12.35, "conditions": "from the shear modulus and density", "source": "assessed by Schmitt, Treatise on Geophysics, 2015"}, {"quantity": "Debye temperature", "value": 2244, "conditions": "from elastic constants at 0 K, on a single crystal", "source": "Migliori et al., Journal of Applied Physics, 2008"}], "calculated": {"hybrid functionals": [{"method": "B3LYP, from the polycrystal's moduli", "program": "dft", "structure_from": "B3LYP", "calculation": "small strains in a hybrid", "notes": ["The DFT code strained the relaxed crystal in B3LYP. Its stresses are corrected for a coarse k-mesh by runs of r²SCAN."], "values": {"Debye temperature": 2267}, "minus_measured": {"Debye temperature": 23}, "vCPU_hours": 0.051, "longest_run": "B3LYP relaxation in a fixed cell for the elastic constants (2 atoms, 6×6×6 k-mesh, 1 step): 7 s on 16 vCPUs (AMD EPYC)"}, {"method": "HSE06+D3, from the polycrystal's moduli", "program": "dft", "structure_from": "HSE06+D3", "calculation": "small strains in HSE06", "notes": ["The DFT code strained the relaxed crystal in HSE06+D3. Its stresses are corrected for a coarse k-mesh by runs of r²SCAN+rVV10."], "values": {"Debye temperature": 2313}, "minus_measured": {"Debye temperature": 69}, "vCPU_hours": 0.078, "longest_run": "r²SCAN+rVV10 relaxation in a fixed cell for the elastic constants (2 atoms, 12×12×12 k-mesh, 4 steps): 12 s on 4 vCPUs (Intel Xeon)"}, {"method": "HSE06, from the polycrystal's moduli", "program": "dft", "structure_from": "HSE06", "calculation": "small strains in HSE06", "notes": ["The DFT code strained the relaxed crystal in HSE06. Its stresses are corrected for a coarse k-mesh by runs of r²SCAN."], "values": {"Debye temperature": 2296}, "minus_measured": {"Debye temperature": 52}, "vCPU_hours": 0.04, "longest_run": "r²SCAN relaxation in a fixed cell for the elastic constants (2 atoms, 12×12×12 k-mesh, 3 steps): 8 s on 4 vCPUs (Intel Xeon)"}, {"method": "HSEsol, from the polycrystal's moduli", "program": "dft", "structure_from": "HSEsol", "calculation": "small strains in a hybrid", "notes": ["The DFT code strained the relaxed crystal in HSEsol. Its stresses are corrected for a coarse k-mesh by runs of r²SCAN."], "values": {"Debye temperature": 2306}, "minus_measured": {"Debye temperature": 62}, "vCPU_hours": 0.048, "longest_run": "HSEsol relaxation in a fixed cell for the elastic constants (2 atoms, 7×7×7 k-mesh, 3 steps): 4 s on 16 vCPUs (Intel Xeon)"}, {"method": "PBE0, from the polycrystal's moduli", "program": "dft", "structure_from": "PBE0", "calculation": "small strains in a hybrid", "notes": ["The DFT code strained the relaxed crystal in PBE0. Its stresses are corrected for a coarse k-mesh by runs of r²SCAN."], "values": {"Debye temperature": 2298}, "minus_measured": {"Debye temperature": 54}, "vCPU_hours": 0.043, "longest_run": "PBE0 relaxation in a fixed cell for the elastic constants (2 atoms, 6×6×6 k-mesh, 3 steps): 4 s on 16 vCPUs (Intel Xeon)"}, {"method": "r²SCAN0, from the polycrystal's moduli", "program": "dft", "structure_from": "r²SCAN0", "calculation": "small strains in a hybrid", "notes": ["The DFT code strained the relaxed crystal in r²SCAN0. Its stresses are corrected for a coarse k-mesh by runs of r²SCAN."], "values": {"Debye temperature": 2332}, "minus_measured": {"Debye temperature": 88}, "vCPU_hours": 0.046, "longest_run": "r²SCAN0 relaxation in a fixed cell for the elastic constants (2 atoms, 6×6×6 k-mesh, 2 steps): 4 s on 16 vCPUs (Intel Xeon)"}, {"method": "r²SCANh, from the polycrystal's moduli", "program": "dft", "structure_from": "r²SCANh", "calculation": "small strains in a hybrid", "notes": ["The DFT code strained the relaxed crystal in r²SCANh. Its stresses are corrected for a coarse k-mesh by runs of r²SCAN."], "values": {"Debye temperature": 2296}, "minus_measured": {"Debye temperature": 52}, "vCPU_hours": 0.043, "longest_run": "r²SCANh relaxation in a fixed cell for the elastic constants (2 atoms, 6×6×6 k-mesh, 1 step): 5 s on 16 vCPUs (AMD EPYC)"}]}}